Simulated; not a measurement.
{"formula": "SrO2", "space_group": "I4/mmm", "property": "cell", "units": {"volume": "Å³ per atom", "a": "Å", "c": "Å"}, "notes": ["The measured volume is a single paper's, mostly at room temperature, and other papers' can differ from it by 1 or 2%.", "A calculated cell leaves out zero-point and thermal expansion, unless its method names them.", "The starting structure is a measured one from the Crystallography Open Database, with 3 atoms in the primitive cell.", "A method without structure_from relaxed the crystal itself. Its time sums all of its runs on this crystal, with any search of magnetic orders. A method with structure_from starts from that ground state, whose runs its time leaves out, and so does one with relaxed_again_from, which then relaxes the crystal by its own method. Runs on elements and free atoms, which many crystals share, are mostly left out too. Machines differ, so like runs' times can differ severalfold. K-points are counted before symmetry."], "measured": [{"quantity": "volume", "value": 13.76, "conditions": "at an unlisted temperature", "source": "Zeitschrift für Kristallographie 92, 344, 1935; COD 1010114", "remark": "Cells that old were often given in kX units, and so may be 0.2% too short."}, {"quantity": "a", "value": 3.55, "conditions": "at an unlisted temperature", "source": "Zeitschrift für Kristallographie 92, 344, 1935; COD 1010114"}, {"quantity": "c", "value": 6.55, "conditions": "at an unlisted temperature", "source": "Zeitschrift für Kristallographie 92, 344, 1935; COD 1010114"}], "calculated": {"learned potentials": [{"method": "MACE-MPA-0 (a learned potential that was trained on PBE), at its own relaxed structure and not DFT's", "program": "UPET 0.3.1; MACE 0.3.16; ASE 3.30", "calculation": "a look by learned potentials", "values": {"volume": 14.76}, "minus_measured": {"volume": 1.0}, "vCPU_hours": 0.3, "longest_run": "The learned potentials MACE-MPA-0, PET-MAD, PET-OMat and PET-OMATPES, relaxation in each (8 atoms): 48 s on 4 vCPUs (AMD EPYC)", "time_is_shared_with": ["PET-MAD", "PET-OMATPES", "PET-OMat"]}, {"method": "PET-MAD (a learned potential that was trained on r²SCAN), at its own relaxed structure and not DFT's", "program": "UPET 0.3.1; MACE 0.3.16; ASE 3.30", "calculation": "a look by learned potentials", "values": {"volume": 13.97}, "minus_measured": {"volume": 0.21}, "vCPU_hours": 0.3, "longest_run": "The learned potentials MACE-MPA-0, PET-MAD, PET-OMat and PET-OMATPES, relaxation in each (8 atoms): 48 s on 4 vCPUs (AMD EPYC)", "time_is_shared_with": ["PET-OMATPES", "PET-OMat", "MACE-MPA-0"]}, {"method": "PET-OMat (a learned potential that was trained on PBE), at its own relaxed structure and not DFT's", "program": "UPET 0.3.1; MACE 0.3.16; ASE 3.30", "calculation": "a look by learned potentials", "values": {"volume": 14.53}, "minus_measured": {"volume": 0.77}, "vCPU_hours": 0.3, "longest_run": "The learned potentials MACE-MPA-0, PET-MAD, PET-OMat and PET-OMATPES, relaxation in each (8 atoms): 48 s on 4 vCPUs (AMD EPYC)", "time_is_shared_with": ["PET-MAD", "PET-OMATPES", "MACE-MPA-0"]}, {"method": "PET-OMATPES (a learned potential that was trained on r²SCAN), at its own relaxed structure and not DFT's", "program": "UPET 0.3.1; MACE 0.3.16; ASE 3.30", "calculation": "a look by learned potentials", "values": {"volume": 14.01}, "minus_measured": {"volume": 0.25}, "vCPU_hours": 0.3, "longest_run": "The learned potentials MACE-MPA-0, PET-MAD, PET-OMat and PET-OMATPES, relaxation in each (8 atoms): 48 s on 4 vCPUs (AMD EPYC)", "time_is_shared_with": ["PET-MAD", "PET-OMat", "MACE-MPA-0"]}], "the local density approximation": [{"method": "LDA", "program": "our DFT code", "values": {"volume": 13.01, "a": 3.475, "c": 6.463}, "minus_measured": {"volume": -0.75, "a": -0.075, "c": -0.087}, "volume_above_measured_percent": -5.4, "vCPU_hours": 0.026, "longest_run": "Our DFT code, LDA relaxation (3 atoms, 245 k-points, 6 steps): 6 s on 4 vCPUs (AMD EPYC)"}], "GGAs": [{"method": "AM05", "program": "VASP 6.6.1", "values": {"volume": 13.86, "a": 3.528, "c": 6.679}, "minus_measured": {"volume": 0.1, "a": -0.022, "c": 0.129}, "volume_above_measured_percent": 0.7}, {"method": "BLYP", "program": "our DFT code", "values": {"volume": 15.01, "a": 3.602, "c": 6.939}, "minus_measured": {"volume": 1.25, "a": 0.052, "c": 0.389}, "volume_above_measured_percent": 9.1, "vCPU_hours": 0.032, "longest_run": "Our DFT code, BLYP relaxation (3 atoms, 200 k-points, 7 steps): 7 s on 4 vCPUs (AMD EPYC)"}, {"method": "PBE", "program": "VASP 6.6.1", "values": {"volume": 14.44, "a": 3.566, "c": 6.815}, "minus_measured": {"volume": 0.68, "a": 0.016, "c": 0.265}, "volume_above_measured_percent": 5.0}, {"method": "PBE", "program": "our DFT code", "values": {"volume": 14.43, "a": 3.563, "c": 6.819}, "minus_measured": {"volume": 0.67, "a": 0.013, "c": 0.269}, "volume_above_measured_percent": 4.9, "vCPU_hours": 0.029, "longest_run": "Our DFT code, PBE single point with band energies (3 atoms, 200 k-points, bands at 115 k-points): 6 s on 4 vCPUs (Intel Xeon)"}, {"method": "PBEsol", "program": "our DFT code", "values": {"volume": 13.61, "a": 3.514, "c": 6.615}, "minus_measured": {"volume": -0.15, "a": -0.036, "c": 0.065}, "volume_above_measured_percent": -1.1, "vCPU_hours": 0.028, "longest_run": "Our DFT code, PBEsol relaxation (3 atoms, 200 k-points, 7 steps): 6 s on 4 vCPUs (AMD EPYC)"}, {"method": "PBEsol", "program": "VASP 6.6.1", "values": {"volume": 13.63, "a": 3.516, "c": 6.616}, "minus_measured": {"volume": -0.13, "a": -0.034, "c": 0.066}, "volume_above_measured_percent": -0.9}, {"method": "revPBE", "program": "our DFT code", "values": {"volume": 15.1, "a": 3.586, "c": 7.044}, "minus_measured": {"volume": 1.34, "a": 0.036, "c": 0.494}, "volume_above_measured_percent": 9.7, "vCPU_hours": 0.032, "longest_run": "Our DFT code, revPBE relaxation (3 atoms, 200 k-points, 7 steps): 7 s on 4 vCPUs (AMD EPYC)"}, {"method": "RPBE", "program": "our DFT code", "values": {"volume": 15.38, "a": 3.593, "c": 7.146}, "minus_measured": {"volume": 1.62, "a": 0.043, "c": 0.596}, "volume_above_measured_percent": 11.8, "vCPU_hours": 0.034, "longest_run": "Our DFT code, RPBE relaxation (3 atoms, 200 k-points, 7 steps): 6 s on 4 vCPUs (AMD EPYC)"}], "GGAs with dispersion forces": [{"method": "BEEF-vdW", "program": "VASP 6.6.1", "values": {"volume": 14.79, "a": 3.581, "c": 6.921}, "minus_measured": {"volume": 1.03, "a": 0.031, "c": 0.371}, "volume_above_measured_percent": 7.5}, {"method": "optB86b-vdW", "program": "VASP 6.6.1", "values": {"volume": 13.93, "a": 3.533, "c": 6.695}, "minus_measured": {"volume": 0.17, "a": -0.017, "c": 0.145}, "volume_above_measured_percent": 1.2}, {"method": "optB88-vdW", "program": "VASP 6.6.1", "values": {"volume": 14.07, "a": 3.543, "c": 6.725}, "minus_measured": {"volume": 0.31, "a": -0.007, "c": 0.175}, "volume_above_measured_percent": 2.3}, {"method": "PBE+D3", "program": "our DFT code", "values": {"volume": 14.01, "a": 3.54, "c": 6.707}, "minus_measured": {"volume": 0.25, "a": -0.01, "c": 0.157}, "volume_above_measured_percent": 1.8, "vCPU_hours": 0.03, "longest_run": "Our DFT code, PBE+D3 single point (3 atoms, 200 k-points, spin-polarised): 5 s on 4 vCPUs (AMD EPYC)"}, {"method": "rev-vdW-DF2", "program": "VASP 6.6.1", "values": {"volume": 13.97, "a": 3.538, "c": 6.695}, "minus_measured": {"volume": 0.21, "a": -0.012, "c": 0.145}, "volume_above_measured_percent": 1.5}, {"method": "revPBE+D3", "program": "our DFT code", "values": {"volume": 14.18, "a": 3.548, "c": 6.758}, "minus_measured": {"volume": 0.42, "a": -0.002, "c": 0.208}, "volume_above_measured_percent": 3.1, "vCPU_hours": 0.031, "longest_run": "Our DFT code, revPBE+D3 relaxation (3 atoms, 200 k-points, 6 steps): 6 s on 4 vCPUs (AMD EPYC)"}, {"method": "rVV10", "program": "VASP 6.6.1", "values": {"volume": 14.28, "a": 3.57, "c": 6.727}, "minus_measured": {"volume": 0.52, "a": 0.02, "c": 0.177}, "volume_above_measured_percent": 3.8}, {"method": "vdW-DF-cx", "program": "VASP 6.6.1", "values": {"volume": 13.77, "a": 3.521, "c": 6.667}, "minus_measured": {"volume": 0.01, "a": -0.029, "c": 0.117}, "volume_above_measured_percent": 0.1}, {"method": "vdW-DF2", "program": "VASP 6.6.1", "values": {"volume": 15.06, "a": 3.617, "c": 6.905}, "minus_measured": {"volume": 1.3, "a": 0.067, "c": 0.355}, "volume_above_measured_percent": 9.4}, {"method": "vdW-DF3-opt2", "program": "VASP 6.6.1", "values": {"volume": 13.85, "a": 3.531, "c": 6.666}, "minus_measured": {"volume": 0.09, "a": -0.019, "c": 0.116}, "volume_above_measured_percent": 0.7}], "meta-GGAs": [{"method": "LAK", "program": "VASP 6.6.1", "values": {"volume": 14.28, "a": 3.573, "c": 6.709}, "minus_measured": {"volume": 0.52, "a": 0.023, "c": 0.159}, "volume_above_measured_percent": 3.8}, {"method": "MS2", "program": "VASP 6.6.1", "values": {"volume": 13.96, "a": 3.527, "c": 6.73}, "minus_measured": {"volume": 0.2, "a": -0.023, "c": 0.18}, "volume_above_measured_percent": 1.4}, {"method": "revTPSS", "program": "VASP 6.6.1", "values": {"volume": 13.98, "a": 3.533, "c": 6.72}, "minus_measured": {"volume": 0.22, "a": -0.017, "c": 0.17}, "volume_above_measured_percent": 1.6}, {"method": "r²SCAN", "program": "our DFT code", "values": {"volume": 13.92, "a": 3.538, "c": 6.675}, "minus_measured": {"volume": 0.16, "a": -0.012, "c": 0.125}, "volume_above_measured_percent": 1.2, "vCPU_hours": 0.022, "longest_run": "Our DFT code, r²SCAN single point with band energies (3 atoms, 200 k-points, bands at 114 k-points): 5 s on 4 vCPUs (AMD EPYC)"}, {"method": "r²SCAN", "program": "VASP 6.6.1", "values": {"volume": 13.93, "a": 3.538, "c": 6.679}, "minus_measured": {"volume": 0.17, "a": -0.012, "c": 0.129}, "volume_above_measured_percent": 1.3}, {"method": "r²SCAN", "program": "ABINIT 10.8.3", "values": {"volume": 13.89, "a": 3.538, "c": 6.661}, "minus_measured": {"volume": 0.13, "a": -0.012, "c": 0.111}, "volume_above_measured_percent": 1.0}, {"method": "r²SCAN+D3", "program": "our DFT code", "values": {"volume": 13.75, "a": 3.526, "c": 6.635}, "minus_measured": {"volume": -0.01, "a": -0.024, "c": 0.085}, "volume_above_measured_percent": -0.1, "vCPU_hours": 0.027, "longest_run": "Our DFT code, r²SCAN+D3 single point (3 atoms, 200 k-points, spin-polarised): 5 s on 4 vCPUs (AMD EPYC)"}, {"method": "r²SCAN+D4", "program": "our DFT code", "values": {"volume": 13.81, "a": 3.53, "c": 6.65}, "minus_measured": {"volume": 0.05, "a": -0.02, "c": 0.1}, "volume_above_measured_percent": 0.4, "vCPU_hours": 0.026, "longest_run": "Our DFT code, r²SCAN+D4 single point (3 atoms, 200 k-points, spin-polarised): 5 s on 4 vCPUs (AMD EPYC)"}, {"method": "r²SCAN+rVV10", "program": "our DFT code", "values": {"volume": 13.71, "a": 3.524, "c": 6.626}, "minus_measured": {"volume": -0.05, "a": -0.026, "c": 0.076}, "volume_above_measured_percent": -0.3, "vCPU_hours": 0.026, "longest_run": "Our DFT code, r²SCAN+rVV10 single point (3 atoms, 200 k-points, spin-polarised): 5 s on 4 vCPUs (AMD EPYC)"}, {"method": "SCAN", "program": "VASP 6.6.1", "values": {"volume": 13.77, "a": 3.525, "c": 6.652}, "minus_measured": {"volume": 0.01, "a": -0.025, "c": 0.102}, "volume_above_measured_percent": 0.1}], "hybrid functionals": [{"method": "B3LYP", "program": "our DFT code", "values": {"volume": 14.45, "a": 3.574, "c": 6.79}, "minus_measured": {"volume": 0.69, "a": 0.024, "c": 0.24}, "volume_above_measured_percent": 5.1, "vCPU_hours": 0.11, "longest_run": "Our DFT code, B3LYP relaxation (3 atoms, 75 k-points, 6 steps): 10 s on 16 vCPUs (AMD EPYC)"}, {"method": "HSE06", "program": "our DFT code", "values": {"volume": 13.98, "a": 3.538, "c": 6.701}, "minus_measured": {"volume": 0.22, "a": -0.012, "c": 0.151}, "volume_above_measured_percent": 1.6, "vCPU_hours": 0.066, "longest_run": "Our DFT code, HSE06 relaxation (3 atoms, 75 k-points, 4 steps): 5 s on 16 vCPUs (AMD EPYC)"}, {"method": "HSE06", "program": "VASP 6.6.1", "values": {"volume": 13.98, "a": 3.537, "c": 6.704}, "minus_measured": {"volume": 0.22, "a": -0.013, "c": 0.154}, "volume_above_measured_percent": 1.6}, {"method": "HSE06+D3", "program": "our DFT code", "values": {"volume": 13.46, "a": 3.503, "c": 6.581}, "minus_measured": {"volume": -0.3, "a": -0.047, "c": 0.031}, "volume_above_measured_percent": -2.2, "vCPU_hours": 0.07, "longest_run": "Our DFT code, r²SCAN+rVV10 single point (3 atoms, 200 k-points, spin-polarised): 5 s on 4 vCPUs (AMD EPYC)"}, {"method": "HSEsol", "program": "our DFT code", "values": {"volume": 13.41, "a": 3.502, "c": 6.558}, "minus_measured": {"volume": -0.35, "a": -0.048, "c": 0.008}, "volume_above_measured_percent": -2.6, "vCPU_hours": 0.13, "longest_run": "Our DFT code, HSEsol relaxation (3 atoms, 75 k-points, 7 steps): 14 s on 16 vCPUs (Intel Xeon)"}, {"method": "PBE0", "program": "our DFT code", "values": {"volume": 13.95, "a": 3.537, "c": 6.688}, "minus_measured": {"volume": 0.19, "a": -0.013, "c": 0.138}, "volume_above_measured_percent": 1.4, "vCPU_hours": 0.081, "longest_run": "Our DFT code, PBE0 relaxation (3 atoms, 75 k-points, 6 steps): 8 s on 16 vCPUs (Intel Xeon)"}, {"method": "r²SCAN0", "program": "our DFT code", "values": {"volume": 13.67, "a": 3.523, "c": 6.608}, "minus_measured": {"volume": -0.09, "a": -0.027, "c": 0.058}, "volume_above_measured_percent": -0.6, "vCPU_hours": 0.094, "longest_run": "Our DFT code, r²SCAN0 single point (3 atoms, 128 k-points): 10 s on 16 vCPUs (Intel Xeon)"}, {"method": "r²SCANh", "program": "our DFT code", "values": {"volume": 13.82, "a": 3.532, "c": 6.649}, "minus_measured": {"volume": 0.06, "a": -0.018, "c": 0.099}, "volume_above_measured_percent": 0.5, "vCPU_hours": 0.08, "longest_run": "Our DFT code, r²SCAN single point with band energies (3 atoms, 200 k-points, bands at 114 k-points): 8 s on 4 vCPUs (Intel Xeon Platinum 8375C)"}]}, "without_a_value": [{"methods": ["r²SCAN-L in VASP"], "why": "Our set-up doesn't run it."}, {"methods": ["OFR2 in VASP"], "why": "Our set-up doesn't run it."}]}